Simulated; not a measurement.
{"formula": "As", "space_group": "R-3m", "property": "sound and Debye temperature", "units": {"Debye temperature": "K"}, "notes": ["The starting structure is a measured one from the Crystallography Open Database, with 2 atoms in the primitive cell.", "A method without structure_from relaxed the crystal itself. Its time sums all of its runs on this crystal, with any search of magnetic orders. A method with structure_from starts from that ground state, whose runs its time leaves out, and so does one with relaxed_again_from, which then relaxes the crystal by its own method. Runs on elements and free atoms, which many crystals share, are mostly left out too. Machines differ, so like runs' times can differ severalfold. K-points are counted before symmetry."], "measured": [{"quantity": "Debye temperature", "value": 282, "conditions": "in the low-temperature limit", "source": "quoted by KnowledgeDoor's Elements Handbook"}], "calculated": {"hybrid functionals": [{"method": "HSE06+D3, from the polycrystal's moduli", "program": "dft", "structure_from": "HSE06+D3", "calculation": "small strains in HSE06", "notes": ["The DFT code strained the relaxed crystal in HSE06+D3. Its stresses are corrected for a coarse k-mesh by runs of r²SCAN+rVV10."], "values": {"Debye temperature": 352}, "minus_measured": {"Debye temperature": 70}, "vCPU_hours": 8.6, "longest_run": "HSE06+D3 relaxation in a fixed cell for the elastic constants (2 atoms, 11×11×11 k-mesh, 4 steps): 5.2 min on 16 vCPUs (AMD EPYC)", "notes_on_the_results": {"notes": ["With 2,000 k-points on the coarse mesh in place of 1,331, the bulk and shear moduli are 64.2 and 53.3 GPa, and single strains' stiffnesses move by up to 2%."]}}, {"method": "HSEsol, from the polycrystal's moduli", "program": "dft", "structure_from": "HSEsol", "calculation": "small strains in a hybrid", "notes": ["The DFT code strained the relaxed crystal in HSEsol. Its stresses are corrected for a coarse k-mesh by runs of r²SCAN."], "caution": "Some of these results are doubtful; see the notes after them.", "values": {"Debye temperature": 192}, "minus_measured": {"Debye temperature": -90}, "vCPU_hours": 0.97, "longest_run": "HSEsol relaxation in a fixed cell for the elastic constants (2 atoms, 196 k-points, 3 steps): 59 s on 16 vCPUs (AMD EPYC)", "notes_on_the_results": {"notes": ["Its relaxation moved far from the starting structure, so its bonding may differ from the real crystal's.", "Its layers, chains or molecules are all but unbound in this functional, so its volume probably depends on where the relaxation stopped."]}}, {"method": "r²SCAN0, from the polycrystal's moduli", "program": "dft", "structure_from": "r²SCAN0", "calculation": "small strains in a hybrid", "notes": ["The DFT code strained the relaxed crystal in r²SCAN0. Its stresses are corrected for a coarse k-mesh by runs of r²SCAN."], "caution": "Some of these results are doubtful; see the notes after them.", "values": {"Debye temperature": 199}, "minus_measured": {"Debye temperature": -83}, "vCPU_hours": 0.94, "longest_run": "r²SCAN0 relaxation in a fixed cell for the elastic constants (2 atoms, 196 k-points, 2 steps): 54 s on 16 vCPUs (Intel Xeon)", "notes_on_the_results": {"notes": ["Its relaxation moved far from the starting structure, so its bonding may differ from the real crystal's.", "Its layers, chains or molecules are all but unbound in this functional, so its volume probably depends on where the relaxation stopped."]}}, {"method": "r²SCANh, from the polycrystal's moduli", "program": "dft", "structure_from": "r²SCANh", "calculation": "small strains in a hybrid", "notes": ["The DFT code strained the relaxed crystal in r²SCANh. Its stresses are corrected for a coarse k-mesh by runs of r²SCAN."], "caution": "Some of these results are doubtful; see the notes after them.", "values": {"Debye temperature": 194}, "minus_measured": {"Debye temperature": -88}, "vCPU_hours": 1.2, "longest_run": "r²SCANh relaxation in a fixed cell for the elastic constants (2 atoms, 196 k-points, 3 steps): 92 s on 16 vCPUs (AMD EPYC)", "notes_on_the_results": {"notes": ["Its relaxation moved far from the starting structure, so its bonding may differ from the real crystal's.", "Its layers, chains or molecules are all but unbound in this functional, so its volume probably depends on where the relaxation stopped."]}}]}, "without_a_value": [{"methods": ["small strains in a hybrid, on PBE0"], "why": "It ran, and gave no value of this that we count. Its report says: Hill's mean would give a bulk modulus of 15.5 GPa and a shear modulus of 11.5 GPa. Those may be far off, and don't count as results, since the strain ε₄ costs too little to tell whether the crystal is mechanically stable."}, {"methods": ["small strains in a hybrid, on B3LYP"], "why": "It ran, and gave no value of this that we count. Its report says: Hill's mean would give a bulk modulus of 8.6 GPa and a shear modulus of 6.7 GPa. Those may be far off, and don't count as results, since the strain ε₃ costs too little to tell whether the crystal is mechanically stable."}]}